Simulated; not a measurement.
{"formula": "LiBaF3", "space_group": "Pm-3m", "property": "permittivity and refractive index", "units": {}, "notes": ["An index that is measured with visible or near-infrared light lies above its long-wavelength limit, and the more so the nearer the light is to the gap.", "The starting structure is a calculated one from the Materials Project, with 5 atoms in the primitive cell.", "A method without structure_from relaxed the crystal itself. Its time sums all of its runs on this crystal, with any search of magnetic orders. A method with structure_from starts from that ground state, whose runs its time leaves out, and so does one with relaxed_again_from, which then relaxes the crystal by its own method. Runs on elements and free atoms, which many crystals share, are mostly left out too. Machines differ, so like runs' times can differ severalfold. K-points are counted before symmetry."], "measured": [{"quantity": "refractive index", "value": 1.544, "conditions": "on a powder", "source": "Swanson et al., NBS Monograph 25, Section 5, 1967"}], "calculated": {"the local density approximation": [{"method": "LDA, of the electrons alone, at long wavelengths", "program": "our DFT code", "structure_from": "LDA", "calculation": "the dielectric response", "qualified_as": {"refractive index": "where the measurement's wavelength isn't given"}, "values": {"refractive index": 1.65}, "vCPU_hours": 0.0056, "longest_run": "Our DFT code, LDA DFPT Γ-point phonons, permittivity and Born charges with their ground state (5 atoms, 256 k-points, 256-point k-mesh for the density and further k-points of its own for the field's response): 5 s on 4 vCPUs (AMD EPYC)"}], "GGAs": [{"method": "BLYP, of the electrons alone, at long wavelengths", "program": "our DFT code", "structure_from": "BLYP", "calculation": "the dielectric response", "qualified_as": {"refractive index": "where the measurement's wavelength isn't given"}, "values": {"refractive index": 1.58}, "vCPU_hours": 0.0067, "longest_run": "Our DFT code, BLYP DFPT Γ-point phonons, permittivity and Born charges with their ground state (5 atoms, 128 k-points, 128-point k-mesh for the density and further k-points of its own for the field's response): 6 s on 4 vCPUs (AMD EPYC)"}, {"method": "PBE, of the electrons alone, at long wavelengths", "program": "our DFT code", "structure_from": "PBE", "calculation": "the dielectric response", "qualified_as": {"refractive index": "where the measurement's wavelength isn't given"}, "values": {"refractive index": 1.61}, "vCPU_hours": 0.0089, "longest_run": "Our DFT code, PBE DFPT Γ-point phonons, permittivity and Born charges with their ground state (5 atoms, 128 k-points): 8 s on 4 vCPUs (AMD EPYC)"}, {"method": "PBEsol, of the electrons alone, at long wavelengths", "program": "our DFT code", "structure_from": "PBEsol", "calculation": "the dielectric response", "qualified_as": {"refractive index": "where the measurement's wavelength isn't given"}, "values": {"refractive index": 1.64}, "vCPU_hours": 0.0067, "longest_run": "Our DFT code, PBEsol DFPT Γ-point phonons, permittivity and Born charges with their ground state (5 atoms, 128 k-points, 128-point k-mesh for the density and further k-points of its own for the field's response): 6 s on 4 vCPUs (AMD EPYC)"}, {"method": "PBEsol, on the structure from r²SCAN, of the electrons alone, at long wavelengths", "program": "our DFT code", "structure_from": "r²SCAN", "calculation": "the electrons' response", "qualified_as": {"refractive index": "where the measurement's wavelength isn't given"}, "values": {"refractive index": 1.63}, "vCPU_hours": 0.0067, "longest_run": "Our DFT code, PBEsol single point (5 atoms, 128 k-points): 3 s on 4 vCPUs (AMD EPYC)"}, {"method": "revPBE, of the electrons alone, at long wavelengths", "program": "our DFT code", "structure_from": "revPBE", "calculation": "the dielectric response", "qualified_as": {"refractive index": "where the measurement's wavelength isn't given"}, "values": {"refractive index": 1.59}, "vCPU_hours": 0.0067, "longest_run": "Our DFT code, revPBE DFPT Γ-point phonons, permittivity and Born charges with their ground state (5 atoms, 128 k-points, 128-point k-mesh for the density and further k-points of its own for the field's response): 6 s on 4 vCPUs (AMD EPYC)"}, {"method": "RPBE, of the electrons alone, at long wavelengths", "program": "our DFT code", "structure_from": "RPBE", "calculation": "the dielectric response", "qualified_as": {"refractive index": "where the measurement's wavelength isn't given"}, "values": {"refractive index": 1.58}, "vCPU_hours": 0.0067, "longest_run": "Our DFT code, RPBE DFPT Γ-point phonons, permittivity and Born charges with their ground state (5 atoms, 128 k-points, 128-point k-mesh for the density and further k-points of its own for the field's response): 6 s on 4 vCPUs (AMD EPYC)"}], "GGAs with dispersion forces": [{"method": "PBE+D3, of the electrons alone, at long wavelengths", "program": "our DFT code", "structure_from": "PBE+D3", "calculation": "the dielectric response", "qualified_as": {"refractive index": "where the measurement's wavelength isn't given"}, "values": {"refractive index": 1.62}, "vCPU_hours": 0.0078, "longest_run": "Our DFT code, PBE+D3 DFPT Γ-point phonons, permittivity and Born charges with their ground state (5 atoms, 128 k-points): 7 s on 4 vCPUs (AMD EPYC)"}, {"method": "revPBE+D3, of the electrons alone, at long wavelengths", "program": "our DFT code", "structure_from": "revPBE+D3", "calculation": "the dielectric response", "qualified_as": {"refractive index": "where the measurement's wavelength isn't given"}, "values": {"refractive index": 1.61}, "vCPU_hours": 0.0056, "longest_run": "Our DFT code, revPBE+D3 DFPT Γ-point phonons, permittivity and Born charges with their ground state (5 atoms, 128 k-points, 128-point k-mesh for the density and further k-points of its own for the field's response): 5 s on 4 vCPUs (AMD EPYC)"}], "meta-GGAs": [{"method": "r²SCAN with independent particles and r²SCAN's gap, at 589 nm", "program": "our DFT code", "structure_from": "r²SCAN", "calculation": "an absorption spectrum", "qualified_as": {"refractive index": "where the measurement's wavelength isn't given"}, "values": {"refractive index": 1.61}, "vCPU_hours": 0.013, "longest_run": "Our DFT code, r²SCAN single point with independent-particle optics (5 atoms, 256 k-points, 22 empty bands): 10 s on 4 vCPUs (AMD EPYC)", "time_is_shared_with": ["r²SCAN with independent particles and r²SCAN's gap, at long wavelengths"]}, {"method": "r²SCAN with independent particles and r²SCAN's gap, at long wavelengths", "program": "our DFT code", "structure_from": "r²SCAN", "calculation": "an absorption spectrum", "qualified_as": {"refractive index": "where the measurement's wavelength isn't given"}, "values": {"refractive index": 1.6}, "vCPU_hours": 0.013, "longest_run": "Our DFT code, r²SCAN single point with independent-particle optics (5 atoms, 256 k-points, 22 empty bands): 10 s on 4 vCPUs (AMD EPYC)", "time_is_shared_with": ["r²SCAN with independent particles and r²SCAN's gap, at 589 nm"]}, {"method": "r²SCAN with spin–orbit coupling, by independent particles and with the shift to HSE06's gap, at 589 nm", "program": "our DFT code", "structure_from": "r²SCAN", "calculation": "an absorption spectrum with spin–orbit coupling", "qualified_as": {"refractive index": "where the measurement's wavelength isn't given"}, "values": {"refractive index": 1.57}, "vCPU_hours": 1.2, "longest_run": "Our DFT code, r²SCAN+SOC single point with independent-particle optics (5 atoms, 256 k-points, 55,296-point k-mesh for the optics, 44 empty bands): 3.5 min on 16 vCPUs (AMD EPYC)", "time_is_shared_with": ["r²SCAN with spin–orbit coupling, by independent particles and with the shift to HSE06's gap, at long wavelengths"]}, {"method": "r²SCAN with spin–orbit coupling, by independent particles and with the shift to HSE06's gap, at long wavelengths", "program": "our DFT code", "structure_from": "r²SCAN", "calculation": "an absorption spectrum with spin–orbit coupling", "qualified_as": {"refractive index": "where the measurement's wavelength isn't given"}, "values": {"refractive index": 1.56}, "vCPU_hours": 1.2, "longest_run": "Our DFT code, r²SCAN+SOC single point with independent-particle optics (5 atoms, 256 k-points, 55,296-point k-mesh for the optics, 44 empty bands): 3.5 min on 16 vCPUs (AMD EPYC)", "time_is_shared_with": ["r²SCAN with spin–orbit coupling, by independent particles and with the shift to HSE06's gap, at 589 nm"]}, {"method": "r²SCAN+D3, of the electrons alone, at long wavelengths", "program": "our DFT code", "structure_from": "r²SCAN+D3", "calculation": "the dielectric response", "qualified_as": {"refractive index": "where the measurement's wavelength isn't given"}, "values": {"refractive index": 1.59}, "vCPU_hours": 0.0089, "longest_run": "Our DFT code, r²SCAN+D3 DFPT Γ-point phonons, permittivity and Born charges with their ground state (5 atoms, 128 k-points, 128-point k-mesh for the density and further k-points of its own for the field's response): 8 s on 4 vCPUs (AMD EPYC)"}, {"method": "r²SCAN, of the electrons alone, at long wavelengths", "program": "our DFT code", "structure_from": "r²SCAN", "calculation": "the dielectric response", "qualified_as": {"refractive index": "where the measurement's wavelength isn't given"}, "values": {"refractive index": 1.58}, "vCPU_hours": 0.0089, "longest_run": "Our DFT code, r²SCAN DFPT Γ-point phonons, permittivity and Born charges with their ground state (5 atoms, 128 k-points, further k-points of its own for the field's response): 8 s on 4 vCPUs (AMD EPYC)"}, {"method": "r²SCAN, of the electrons alone, at long wavelengths", "program": "VASP 6.6.1", "structure_from": "r²SCAN", "calculation": "the dielectric response", "qualified_as": {"refractive index": "where the measurement's wavelength isn't given"}, "notes": ["VASP calculated the response to a field from finite fields, and the vibrations at Γ from displacements in r²SCAN, for the crystal as our DFT code relaxed it."], "values": {"refractive index": 1.58}}, {"method": "r²SCAN, of the electrons alone, at long wavelengths", "program": "our DFT code", "structure_from": "r²SCAN+rVV10", "calculation": "the dielectric response", "qualified_as": {"refractive index": "where the measurement's wavelength isn't given"}, "values": {"refractive index": 1.59}, "vCPU_hours": 0.011, "longest_run": "Our DFT code, r²SCAN+rVV10 finite-difference Γ-point phonons with their ground state (5 atoms, 128 k-points): 7 s on 4 vCPUs (AMD EPYC)"}, {"method": "r²SCAN, of the electrons alone, at long wavelengths", "program": "our DFT code", "structure_from": "r²SCAN+D4", "calculation": "the dielectric response", "qualified_as": {"refractive index": "where the measurement's wavelength isn't given"}, "values": {"refractive index": 1.58}, "vCPU_hours": 0.018, "longest_run": "Our DFT code, r²SCAN+D4 finite-difference Γ-point phonons with their ground state (5 atoms, 128 k-points): 8 s on 4 vCPUs (AMD EPYC)"}, {"method": "r²SCAN, on the structure from r²SCAN, of the electrons alone, at long wavelengths", "program": "our DFT code", "structure_from": "r²SCAN", "calculation": "the electrons' response", "qualified_as": {"refractive index": "where the measurement's wavelength isn't given"}, "values": {"refractive index": 1.58}, "vCPU_hours": 0.0078, "longest_run": "Our DFT code, r²SCAN DFPT permittivity and Born charges with their ground state (5 atoms, 128 k-points, 128-point k-mesh for the density and further k-points of its own for the field's response): 4 s on 4 vCPUs (AMD EPYC)"}], "hybrid functionals": [{"method": "B3LYP, of the electrons alone, at long wavelengths", "program": "our DFT code", "structure_from": "B3LYP", "calculation": "the dielectric response", "qualified_as": {"refractive index": "where the measurement's wavelength isn't given"}, "values": {"refractive index": 1.55}, "vCPU_hours": 0.48, "longest_run": "Our DFT code, B3LYP DFPT Γ-point phonons with their ground state (5 atoms, 128 k-points): 72 s on 16 vCPUs (Intel Xeon)"}, {"method": "HSE06+D3, of the electrons alone, at long wavelengths", "program": "our DFT code", "structure_from": "HSE06+D3", "calculation": "the dielectric response", "qualified_as": {"refractive index": "where the measurement's wavelength isn't given"}, "values": {"refractive index": 1.57}, "vCPU_hours": 0.4, "longest_run": "Our DFT code, HSE06+D3 DFPT Γ-point phonons with their ground state (5 atoms, 128 k-points): 43 s on 16 vCPUs (Intel Xeon)"}, {"method": "HSE06, of the electrons alone, at long wavelengths", "program": "our DFT code", "structure_from": "HSE06", "calculation": "the dielectric response", "qualified_as": {"refractive index": "where the measurement's wavelength isn't given"}, "values": {"refractive index": 1.56}, "vCPU_hours": 0.39, "longest_run": "Our DFT code, HSE06 DFPT permittivity and Born charges with their ground state (5 atoms, 54 k-points, 96-point k-mesh for the field's response in a reduced basis, 3×3×3 k-mesh for the exact exchange in that response): 49 s on 16 vCPUs (AMD EPYC)"}, {"method": "HSE06, on the structure from r²SCAN, of the electrons alone, at long wavelengths", "program": "our DFT code", "structure_from": "r²SCAN", "calculation": "the electrons' response", "qualified_as": {"refractive index": "where the measurement's wavelength isn't given"}, "values": {"refractive index": 1.56}, "vCPU_hours": 0.25, "longest_run": "Our DFT code, HSE06 DFPT permittivity and Born charges with their ground state (5 atoms, 54 k-points, 96-point k-mesh for the field's response in a reduced basis, 3×3×3 k-mesh for the exact exchange in that response): 47 s on 16 vCPUs (AMD EPYC)"}, {"method": "HSEsol, of the electrons alone, at long wavelengths", "program": "our DFT code", "structure_from": "HSEsol", "calculation": "the dielectric response", "qualified_as": {"refractive index": "where the measurement's wavelength isn't given"}, "values": {"refractive index": 1.58}, "vCPU_hours": 0.72, "longest_run": "Our DFT code, HSEsol DFPT Γ-point phonons with their ground state (5 atoms, 128 k-points): 89 s on 16 vCPUs (AMD EPYC)"}, {"method": "PBE0, of the electrons alone, at long wavelengths", "program": "our DFT code", "structure_from": "PBE0", "calculation": "the dielectric response", "qualified_as": {"refractive index": "where the measurement's wavelength isn't given"}, "values": {"refractive index": 1.56}, "vCPU_hours": 0.32, "longest_run": "Our DFT code, PBE0 DFPT Γ-point phonons with their ground state (5 atoms, 128 k-points): 44 s on 16 vCPUs (AMD EPYC)"}, {"method": "r²SCAN with independent particles and HSE06's gap, at 589 nm", "program": "our DFT code", "structure_from": "r²SCAN", "calculation": "an absorption spectrum", "qualified_as": {"refractive index": "where the measurement's wavelength isn't given"}, "values": {"refractive index": 1.57}, "vCPU_hours": 0.089, "longest_run": "Our DFT code, HSE06 single point with band energies (5 atoms, 5×5×5 k-mesh, bands at 3 k-points): 17 s on 16 vCPUs (AMD EPYC)", "time_is_shared_with": ["r²SCAN with independent particles and HSE06's gap, at long wavelengths"]}, {"method": "r²SCAN with independent particles and HSE06's gap, at long wavelengths", "program": "our DFT code", "structure_from": "r²SCAN", "calculation": "an absorption spectrum", "qualified_as": {"refractive index": "where the measurement's wavelength isn't given"}, "values": {"refractive index": 1.56}, "vCPU_hours": 0.089, "longest_run": "Our DFT code, HSE06 single point with band energies (5 atoms, 5×5×5 k-mesh, bands at 3 k-points): 17 s on 16 vCPUs (AMD EPYC)", "time_is_shared_with": ["r²SCAN with independent particles and HSE06's gap, at 589 nm"]}, {"method": "r²SCAN0, of the electrons alone, at long wavelengths", "program": "our DFT code", "structure_from": "r²SCAN0", "calculation": "the dielectric response", "qualified_as": {"refractive index": "where the measurement's wavelength isn't given"}, "values": {"refractive index": 1.54}, "vCPU_hours": 0.36, "longest_run": "Our DFT code, r²SCAN0 DFPT Γ-point phonons with their ground state (5 atoms, 128 k-points): 63 s on 16 vCPUs (AMD EPYC)"}, {"method": "r²SCANh, of the electrons alone, at long wavelengths", "program": "our DFT code", "structure_from": "r²SCANh", "calculation": "the dielectric response", "qualified_as": {"refractive index": "where the measurement's wavelength isn't given"}, "values": {"refractive index": 1.56}, "vCPU_hours": 0.64, "longest_run": "Our DFT code, r²SCANh DFPT Γ-point phonons with their ground state (5 atoms, 128 k-points): 2.1 min on 16 vCPUs (Intel Xeon)"}], "GW and the Bethe–Salpeter equation": [{"method": "r²SCAN with independent particles and G₀W₀'s gap, at 589 nm", "program": "our DFT code", "structure_from": "r²SCAN", "calculation": "an absorption spectrum", "qualified_as": {"refractive index": "where the measurement's wavelength isn't given"}, "notes": ["A shift to G₀W₀'s gap, with no excitons to draw the absorption back down, tends to make the index and its dispersion too low, most where the gap is wide."], "values": {"refractive index": 1.51}, "vCPU_hours": 0.17, "longest_run": "Our DFT code, G₀W₀@r²SCAN quasiparticle energies with their ground state (5 atoms, 2×2×2 k-mesh, 2,124 bands, 600 eV screening cutoff): 24 s on 16 vCPUs (AMD EPYC)", "time_is_shared_with": ["r²SCAN with independent particles and G₀W₀'s gap, at long wavelengths"]}, {"method": "r²SCAN with independent particles and G₀W₀'s gap, at long wavelengths", "program": "our DFT code", "structure_from": "r²SCAN", "calculation": "an absorption spectrum", "qualified_as": {"refractive index": "where the measurement's wavelength isn't given"}, "notes": ["A shift to G₀W₀'s gap, with no excitons to draw the absorption back down, tends to make the index and its dispersion too low, most where the gap is wide."], "values": {"refractive index": 1.51}, "vCPU_hours": 0.17, "longest_run": "Our DFT code, G₀W₀@r²SCAN quasiparticle energies with their ground state (5 atoms, 2×2×2 k-mesh, 2,124 bands, 600 eV screening cutoff): 24 s on 16 vCPUs (AMD EPYC)", "time_is_shared_with": ["r²SCAN with independent particles and G₀W₀'s gap, at 589 nm"]}]}}